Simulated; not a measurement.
{"formula": "KLuW2O8", "space_group": "C2/c", "property": "cell", "units": {"volume": "Å³ per atom", "a": "Å", "b": "Å", "c": "Å", "β": "degrees"}, "notes": ["The measured volume is a single paper's, mostly at room temperature, and other papers' can differ from it by 1 or 2%.", "A calculated cell leaves out zero-point and thermal expansion, unless its method names them.", "The starting structure is a measured one from the Crystallography Open Database, with 24 atoms in the primitive cell.", "The ground states with a U are in PBE+U (U = 6.2 eV on W).", "The measured cell has been carried to the calculated one's setting, which needn't be its paper's.", "A method without structure_from relaxed the crystal itself. Its time sums all of its runs on this crystal, with any search of magnetic orders. A method with structure_from starts from that ground state, whose runs its time leaves out, and so does one with relaxed_again_from, which then relaxes the crystal by its own method. Runs on elements and free atoms, which many crystals share, are mostly left out too. Machines differ, so like runs' times can differ severalfold. K-points are counted before symmetry."], "measured": [{"quantity": "volume", "value": 12.85, "conditions": "at an unlisted temperature", "source": "Wang et al., Crystal Growth & Design, 2005; COD 4505086"}, {"quantity": "a", "value": 10.591, "conditions": "at an unlisted temperature", "source": "Wang et al., Crystal Growth & Design, 2005; COD 4505086"}, {"quantity": "b", "value": 10.245, "conditions": "at an unlisted temperature", "source": "Wang et al., Crystal Growth & Design, 2005; COD 4505086"}, {"quantity": "c", "value": 7.5, "conditions": "at an unlisted temperature", "source": "Wang et al., Crystal Growth & Design, 2005; COD 4505086"}, {"quantity": "β", "value": 130.73, "conditions": "at an unlisted temperature", "source": "Wang et al., Crystal Growth & Design, 2005; COD 4505086"}], "calculated": {"the local density approximation": [{"method": "LDA", "program": "our DFT code", "values": {"volume": 12.28, "a": 10.462, "b": 10.139, "c": 7.339, "β": 130.78}, "minus_measured": {"volume": -0.57, "a": -0.129, "b": -0.106, "c": -0.161, "β": 0.05}, "volume_above_measured_percent": -4.4, "vCPU_hours": 0.16, "longest_run": "Our DFT code, LDA single point (24 atoms, 5×5×5 k-mesh): 17 s on 4 vCPUs (AMD EPYC)"}], "GGAs": [{"method": "AM05", "program": "VASP 6.6.1", "values": {"volume": 12.96, "a": 10.714, "b": 10.299, "c": 7.473, "β": 131.04}, "minus_measured": {"volume": 0.11, "a": 0.123, "b": 0.054, "c": -0.027, "β": 0.31}, "volume_above_measured_percent": 0.8}, {"method": "BLYP", "program": "our DFT code", "values": {"volume": 13.89, "a": 11.096, "b": 10.464, "c": 7.694, "β": 131.71}, "minus_measured": {"volume": 1.04, "a": 0.505, "b": 0.219, "c": 0.194, "β": 0.98}, "volume_above_measured_percent": 8.1, "vCPU_hours": 0.13, "longest_run": "Our DFT code, BLYP relaxation (24 atoms, 3×3×3 k-mesh, 8 steps): 15 s on 4 vCPUs (AMD EPYC)"}, {"method": "PBE", "program": "our DFT code", "values": {"volume": 13.37, "a": 10.862, "b": 10.361, "c": 7.588, "β": 131.27}, "minus_measured": {"volume": 0.52, "a": 0.271, "b": 0.116, "c": 0.088, "β": 0.54}, "volume_above_measured_percent": 4.1, "vCPU_hours": 0.12, "longest_run": "Our DFT code, PBE single point (24 atoms, 5×5×5 k-mesh): 18 s on 4 vCPUs (AMD EPYC)"}, {"method": "PBEsol", "program": "our DFT code", "values": {"volume": 12.76, "a": 10.63, "b": 10.245, "c": 7.441, "β": 130.91}, "minus_measured": {"volume": -0.09, "a": 0.039, "b": 0.0, "c": -0.059, "β": 0.18}, "volume_above_measured_percent": -0.7, "vCPU_hours": 0.1, "longest_run": "Our DFT code, PBEsol single point (24 atoms, 5×5×5 k-mesh): 17 s on 4 vCPUs (AMD EPYC)"}, {"method": "revPBE", "program": "our DFT code", "values": {"volume": 13.83, "a": 11.027, "b": 10.433, "c": 7.715, "β": 131.6}, "minus_measured": {"volume": 0.98, "a": 0.436, "b": 0.188, "c": 0.215, "β": 0.87}, "volume_above_measured_percent": 7.6, "vCPU_hours": 0.24, "longest_run": "Our DFT code, revPBE single point (24 atoms, 5×5×5 k-mesh): 36 s on 16 vCPUs (Intel Xeon)"}, {"method": "RPBE", "program": "our DFT code", "values": {"volume": 13.99, "a": 11.079, "b": 10.444, "c": 7.778, "β": 131.74}, "minus_measured": {"volume": 1.14, "a": 0.488, "b": 0.199, "c": 0.278, "β": 1.01}, "volume_above_measured_percent": 8.9, "vCPU_hours": 0.13, "longest_run": "Our DFT code, RPBE relaxation (24 atoms, 3×3×3 k-mesh, 9 steps): 17 s on 4 vCPUs (AMD EPYC)"}], "GGAs with dispersion forces": [{"method": "BEEF-vdW", "program": "VASP 6.6.1", "values": {"volume": 13.56, "a": 10.882, "b": 10.354, "c": 7.684, "β": 131.25}, "minus_measured": {"volume": 0.71, "a": 0.291, "b": 0.109, "c": 0.184, "β": 0.52}, "volume_above_measured_percent": 5.6}, {"method": "optB86b-vdW", "program": "VASP 6.6.1", "values": {"volume": 12.9, "a": 10.632, "b": 10.261, "c": 7.488, "β": 130.71}, "minus_measured": {"volume": 0.05, "a": 0.041, "b": 0.016, "c": -0.012, "β": -0.02}, "volume_above_measured_percent": 0.4}, {"method": "optB88-vdW", "program": "VASP 6.6.1", "values": {"volume": 13.02, "a": 10.688, "b": 10.287, "c": 7.512, "β": 130.82}, "minus_measured": {"volume": 0.17, "a": 0.097, "b": 0.042, "c": 0.012, "β": 0.09}, "volume_above_measured_percent": 1.4}, {"method": "PBE+D3", "program": "our DFT code", "values": {"volume": 13.01, "a": 10.705, "b": 10.276, "c": 7.521, "β": 130.97}, "minus_measured": {"volume": 0.16, "a": 0.114, "b": 0.031, "c": 0.021, "β": 0.24}, "volume_above_measured_percent": 1.3, "vCPU_hours": 0.1, "longest_run": "Our DFT code, PBE+D3 single point (24 atoms, 5×5×5 k-mesh): 17 s on 4 vCPUs (AMD EPYC)"}, {"method": "rev-vdW-DF2", "program": "VASP 6.6.1", "values": {"volume": 12.95, "a": 10.664, "b": 10.276, "c": 7.495, "β": 130.81}, "minus_measured": {"volume": 0.1, "a": 0.073, "b": 0.031, "c": -0.005, "β": 0.08}, "volume_above_measured_percent": 0.8}, {"method": "revPBE+D3", "program": "our DFT code", "values": {"volume": 13.09, "a": 10.712, "b": 10.276, "c": 7.552, "β": 130.91}, "minus_measured": {"volume": 0.24, "a": 0.121, "b": 0.031, "c": 0.052, "β": 0.18}, "volume_above_measured_percent": 1.9, "vCPU_hours": 0.11, "longest_run": "Our DFT code, revPBE+D3 single point (24 atoms, 5×5×5 k-mesh): 16 s on 4 vCPUs (AMD EPYC)"}, {"method": "rVV10", "program": "VASP 6.6.1", "values": {"volume": 13.25, "a": 10.767, "b": 10.341, "c": 7.564, "β": 130.94}, "minus_measured": {"volume": 0.4, "a": 0.176, "b": 0.096, "c": 0.064, "β": 0.21}, "volume_above_measured_percent": 3.2}, {"method": "vdW-DF-cx", "program": "VASP 6.6.1", "values": {"volume": 12.79, "a": 10.592, "b": 10.246, "c": 7.457, "β": 130.64}, "minus_measured": {"volume": -0.06, "a": 0.001, "b": 0.001, "c": -0.043, "β": -0.09}, "volume_above_measured_percent": -0.4}, {"method": "vdW-DF2", "program": "VASP 6.6.1", "values": {"volume": 13.87, "a": 11.003, "b": 10.445, "c": 7.714, "β": 131.35}, "minus_measured": {"volume": 1.02, "a": 0.412, "b": 0.2, "c": 0.214, "β": 0.62}, "volume_above_measured_percent": 7.9}, {"method": "vdW-DF3-opt2", "program": "VASP 6.6.1", "values": {"volume": 12.87, "a": 10.635, "b": 10.26, "c": 7.476, "β": 130.77}, "minus_measured": {"volume": 0.02, "a": 0.044, "b": 0.015, "c": -0.024, "β": 0.04}, "volume_above_measured_percent": 0.2}], "meta-GGAs": [{"method": "LAK", "program": "VASP 6.6.1", "values": {"volume": 13.12, "a": 10.72, "b": 10.266, "c": 7.601, "β": 131.16}, "minus_measured": {"volume": 0.27, "a": 0.129, "b": 0.021, "c": 0.101, "β": 0.43}, "volume_above_measured_percent": 2.1}, {"method": "MS2", "program": "VASP 6.6.1", "values": {"volume": 12.81, "a": 10.609, "b": 10.252, "c": 7.467, "β": 130.79}, "minus_measured": {"volume": -0.04, "a": 0.018, "b": 0.007, "c": -0.033, "β": 0.06}, "volume_above_measured_percent": -0.3}, {"method": "r²SCAN", "program": "our DFT code", "values": {"volume": 12.85, "a": 10.631, "b": 10.242, "c": 7.49, "β": 130.85}, "minus_measured": {"volume": 0.0, "a": 0.04, "b": -0.003, "c": -0.01, "β": 0.12}, "volume_above_measured_percent": 0.0, "vCPU_hours": 0.21, "longest_run": "Our DFT code, r²SCAN single point with band energies (24 atoms, 3×3×3 k-mesh, bands at 77 k-points): 15 s on 16 vCPUs (AMD EPYC)"}, {"method": "r²SCAN", "program": "VASP 6.6.1", "values": {"volume": 12.88, "a": 10.632, "b": 10.267, "c": 7.485, "β": 130.82}, "minus_measured": {"volume": 0.03, "a": 0.041, "b": 0.022, "c": -0.015, "β": 0.09}, "volume_above_measured_percent": 0.3}, {"method": "r²SCAN+D3", "program": "our DFT code", "values": {"volume": 12.7, "a": 10.569, "b": 10.206, "c": 7.459, "β": 130.73}, "minus_measured": {"volume": -0.15, "a": -0.022, "b": -0.039, "c": -0.041, "β": 0.0}, "volume_above_measured_percent": -1.1, "vCPU_hours": 0.19, "longest_run": "Our DFT code, r²SCAN+D3 single point (24 atoms, 3×3×3 k-mesh, spin-polarised): 13 s on 4 vCPUs (AMD EPYC)"}, {"method": "r²SCAN+D4", "program": "our DFT code", "values": {"volume": 12.74, "a": 10.589, "b": 10.215, "c": 7.468, "β": 130.78}, "minus_measured": {"volume": -0.11, "a": -0.002, "b": -0.03, "c": -0.032, "β": 0.05}, "volume_above_measured_percent": -0.8, "vCPU_hours": 0.36, "longest_run": "Our DFT code, r²SCAN+D4 single point with band energies (24 atoms, 3×3×3 k-mesh, bands at 77 k-points): 44 s on 16 vCPUs (Intel Xeon)"}, {"method": "r²SCAN+rVV10", "program": "our DFT code", "values": {"volume": 12.66, "a": 10.542, "b": 10.196, "c": 7.45, "β": 130.65}, "minus_measured": {"volume": -0.19, "a": -0.049, "b": -0.049, "c": -0.05, "β": -0.08}, "volume_above_measured_percent": -1.5, "vCPU_hours": 0.3, "longest_run": "Our DFT code, r²SCAN+rVV10 single point (24 atoms, 3×3×3 k-mesh, spin-polarised): 30 s on 16 vCPUs (Intel Xeon)"}, {"method": "SCAN", "program": "VASP 6.6.1", "values": {"volume": 12.73, "a": 10.584, "b": 10.194, "c": 7.494, "β": 130.89}, "minus_measured": {"volume": -0.12, "a": -0.007, "b": -0.051, "c": -0.006, "β": 0.16}, "volume_above_measured_percent": -0.9}], "functionals with a Hubbard U": [{"method": "PBE+U", "program": "our DFT code", "values": {"volume": 13.37, "a": 10.867, "b": 10.401, "c": 7.531, "β": 131.06}, "minus_measured": {"volume": 0.52, "a": 0.276, "b": 0.156, "c": 0.031, "β": 0.33}, "volume_above_measured_percent": 4.1, "vCPU_hours": 0.38, "longest_run": "Our DFT code, PBE+U single point with band energies (24 atoms, 5×5×5 k-mesh, bands at 77 k-points): 65 s on 16 vCPUs (Intel Xeon)"}], "hybrid functionals": [{"method": "B3LYP", "program": "our DFT code", "values": {"volume": 13.41, "a": 10.909, "b": 10.373, "c": 7.589, "β": 131.45}, "minus_measured": {"volume": 0.56, "a": 0.318, "b": 0.128, "c": 0.089, "β": 0.72}, "volume_above_measured_percent": 4.4, "vCPU_hours": 0.8, "longest_run": "Our DFT code, B3LYP relaxation (24 atoms, 12 k-points, 9 steps): 83 s on 16 vCPUs (Intel Xeon)"}, {"method": "HSE06", "program": "our DFT code", "values": {"volume": 12.98, "a": 10.715, "b": 10.288, "c": 7.499, "β": 131.08}, "minus_measured": {"volume": 0.13, "a": 0.124, "b": 0.043, "c": -0.001, "β": 0.35}, "volume_above_measured_percent": 1.0, "vCPU_hours": 0.75, "longest_run": "Our DFT code, HSE06 relaxation (24 atoms, 12 k-points, 8 steps): 68 s on 16 vCPUs (AMD EPYC)"}, {"method": "HSE06+D3", "program": "our DFT code", "values": {"volume": 12.58, "a": 10.54, "b": 10.195, "c": 7.417, "β": 130.75}, "minus_measured": {"volume": -0.27, "a": -0.051, "b": -0.05, "c": -0.083, "β": 0.02}, "volume_above_measured_percent": -2.1, "vCPU_hours": 0.64, "longest_run": "Our DFT code, HSE06+D3 relaxation (24 atoms, 12 k-points, 7 steps): 46 s on 16 vCPUs (AMD EPYC)"}, {"method": "HSEsol", "program": "our DFT code", "values": {"volume": 12.57, "a": 10.556, "b": 10.212, "c": 7.398, "β": 130.85}, "minus_measured": {"volume": -0.28, "a": -0.035, "b": -0.033, "c": -0.102, "β": 0.12}, "volume_above_measured_percent": -2.2, "vCPU_hours": 2.7, "longest_run": "Our DFT code, HSEsol relaxation (24 atoms, 12 k-points, 8 steps): 6.6 min on 16 vCPUs (Intel Xeon)"}, {"method": "PBE0", "program": "our DFT code", "values": {"volume": 12.97, "a": 10.705, "b": 10.285, "c": 7.499, "β": 131.06}, "minus_measured": {"volume": 0.12, "a": 0.114, "b": 0.04, "c": -0.001, "β": 0.33}, "volume_above_measured_percent": 0.9, "vCPU_hours": 0.82, "longest_run": "Our DFT code, PBE0 relaxation (24 atoms, 12 k-points, 8 steps): 97 s on 16 vCPUs (Intel Xeon)"}, {"method": "r²SCAN0", "program": "our DFT code", "values": {"volume": 12.68, "a": 10.571, "b": 10.215, "c": 7.447, "β": 130.8}, "minus_measured": {"volume": -0.17, "a": -0.02, "b": -0.03, "c": -0.053, "β": 0.07}, "volume_above_measured_percent": -1.3, "vCPU_hours": 0.76, "longest_run": "Our DFT code, r²SCAN0 relaxation (24 atoms, 12 k-points, 8 steps): 79 s on 16 vCPUs (Intel Xeon)"}, {"method": "r²SCANh", "program": "our DFT code", "values": {"volume": 12.79, "a": 10.608, "b": 10.232, "c": 7.475, "β": 130.85}, "minus_measured": {"volume": -0.06, "a": 0.017, "b": -0.013, "c": -0.025, "β": 0.12}, "volume_above_measured_percent": -0.5, "vCPU_hours": 0.66, "longest_run": "Our DFT code, r²SCANh relaxation (24 atoms, 12 k-points, 6 steps): 66 s on 16 vCPUs (Intel Xeon)"}]}, "without_a_value": [{"methods": ["revTPSS in VASP"], "why": "Our set-up doesn't run it."}, {"methods": ["r²SCAN-L in VASP"], "why": "Our set-up doesn't run it."}, {"methods": ["OFR2 in VASP"], "why": "Our set-up doesn't run it."}]}